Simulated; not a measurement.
{"formula": "CeAl2", "space_group": "Fd-3m", "property": "cell", "units": {"volume": "Å³ per atom", "a": "Å"}, "notes": ["The measured volume is a single paper's, mostly at room temperature, and other papers' can differ from it by 1 or 2%.", "A calculated cell leaves out zero-point and thermal expansion, unless its method names them.", "The starting structure is a measured one from the Crystallography Open Database, with 6 atoms in the primitive cell.", "Each ground state has the lowest of a few collinear magnetic orders, which needn't be the real crystal's.", "A method without structure_from relaxed the crystal itself. Its time sums all of its runs on this crystal, with any search of magnetic orders. A method with structure_from starts from that ground state, whose runs its time leaves out, and so does one with relaxed_again_from, which then relaxes the crystal by its own method. Runs on elements and free atoms, which many crystals share, are mostly left out too. Machines differ, so like runs' times can differ severalfold. K-points are counted before symmetry."], "measured": [{"quantity": "volume", "value": 21.74, "conditions": "at an unlisted temperature", "source": "Lees and Coles, Journal of Magnetism and Magnetic Materials 116, 386, 1992; COD 1540243"}, {"quantity": "a", "value": 8.05, "conditions": "at an unlisted temperature", "source": "Lees and Coles, Journal of Magnetism and Magnetic Materials 116, 386, 1992; COD 1540243"}], "calculated": {"the local density approximation": [{"method": "LDA", "program": "our DFT code", "values": {"volume": 19.77, "a": 7.8}, "minus_measured": {"volume": -1.97, "a": -0.25}, "volume_above_measured_percent": -9.0, "magnetic_order": "ferromagnetic", "vCPU_hours": 2.2, "longest_run": "Our DFT code, LDA single point (24 atoms, 108 k-points, spin-polarised, light settings): 4.7 min on 16 vCPUs (Intel Xeon)"}], "GGAs": [{"method": "AM05", "program": "VASP 6.6.1", "values": {"volume": 20.29, "a": 7.867}, "minus_measured": {"volume": -1.45, "a": -0.183}, "volume_above_measured_percent": -6.7, "magnetic_order": "ferromagnetic"}, {"method": "BLYP", "program": "our DFT code", "values": {"volume": 22.18, "a": 8.104}, "minus_measured": {"volume": 0.44, "a": 0.054}, "volume_above_measured_percent": 2.0, "magnetic_order": "ferromagnetic", "vCPU_hours": 1.2, "longest_run": "Our DFT code, BLYP single point (24 atoms, 216 k-points, spin-polarised): 1.9 min on 16 vCPUs (Intel Xeon)"}, {"method": "PBE", "program": "our DFT code", "values": {"volume": 21.01, "a": 7.959}, "minus_measured": {"volume": -0.73, "a": -0.091}, "volume_above_measured_percent": -3.4, "magnetic_order": "ferromagnetic", "vCPU_hours": 0.87, "longest_run": "Our DFT code, PBE single point (12 atoms, 512 k-points, spin-polarised): 67 s on 16 vCPUs (Intel Xeon)"}, {"method": "PBEsol", "program": "our DFT code", "values": {"volume": 20.29, "a": 7.868}, "minus_measured": {"volume": -1.45, "a": -0.182}, "volume_above_measured_percent": -6.6, "magnetic_order": "ferromagnetic", "vCPU_hours": 2.1, "longest_run": "Our DFT code, PBEsol single point (12 atoms, 512 k-points, spin-polarised): 3.6 min on 16 vCPUs (Intel Xeon)"}, {"method": "revPBE", "program": "our DFT code", "values": {"volume": 21.4, "a": 8.009}, "minus_measured": {"volume": -0.34, "a": -0.041}, "volume_above_measured_percent": -1.5, "magnetic_order": "ferromagnetic", "vCPU_hours": 0.86, "longest_run": "Our DFT code, revPBE single point (12 atoms, 216 k-points, spin-polarised, light settings): 66 s on 4 vCPUs (Intel Xeon)"}, {"method": "RPBE", "program": "our DFT code", "values": {"volume": 21.54, "a": 8.026}, "minus_measured": {"volume": -0.2, "a": -0.024}, "volume_above_measured_percent": -0.9, "magnetic_order": "ferromagnetic", "vCPU_hours": 1.4, "longest_run": "Our DFT code, RPBE relaxation (12 atoms, 432 k-points, spin-polarised, 5 steps): 99 s on 16 vCPUs (AMD EPYC)"}, {"method": "PBEsol, at 300 K with vibrations, on the crystal relaxed again in that", "program": "Our DFT code; the learned potential PET-OMat", "relaxed_again_from": "r²SCAN", "calculation": "quasi-harmonic phonons", "magnetic_order_of_its_ground_state": "ferromagnetic", "notes": ["Learned potentials only chose its wavevectors and screened its stability."], "values": {"volume": 20.53}, "details": {"volume": "and 20.31 without them"}, "minus_measured": {"volume": -1.21}, "vCPU_hours": 9.6, "longest_run": "Our DFT code, PBEsol single point (12 atoms, 108 k-points, spin-polarised): 1.8 min on 16 vCPUs (AMD EPYC)"}], "GGAs with dispersion forces": [{"method": "BEEF-vdW", "program": "VASP 6.6.1", "values": {"volume": 21.27, "a": 7.992}, "minus_measured": {"volume": -0.47, "a": -0.058}, "volume_above_measured_percent": -2.1, "magnetic_order": "ferromagnetic"}, {"method": "optB86b-vdW", "program": "VASP 6.6.1", "values": {"volume": 20.74, "a": 7.925}, "minus_measured": {"volume": -1.0, "a": -0.125}, "volume_above_measured_percent": -4.6, "magnetic_order": "ferromagnetic"}, {"method": "optB88-vdW", "program": "VASP 6.6.1", "values": {"volume": 21.11, "a": 7.972}, "minus_measured": {"volume": -0.63, "a": -0.078}, "volume_above_measured_percent": -2.9, "magnetic_order": "ferromagnetic"}, {"method": "PBE+D3", "program": "our DFT code", "values": {"volume": 20.13, "a": 7.847}, "minus_measured": {"volume": -1.61, "a": -0.203}, "volume_above_measured_percent": -7.4, "magnetic_order": "ferromagnetic", "vCPU_hours": 1.2, "longest_run": "Our DFT code, PBE+D3 single point (12 atoms, 216 k-points, spin-polarised, light settings): 2.1 min on 4 vCPUs (Intel Xeon)"}, {"method": "rev-vdW-DF2", "program": "VASP 6.6.1", "values": {"volume": 20.77, "a": 7.929}, "minus_measured": {"volume": -0.97, "a": -0.121}, "volume_above_measured_percent": -4.4, "magnetic_order": "ferromagnetic"}, {"method": "revPBE+D3", "program": "our DFT code", "values": {"volume": 19.81, "a": 7.805}, "minus_measured": {"volume": -1.93, "a": -0.245}, "volume_above_measured_percent": -8.9, "magnetic_order": "ferromagnetic", "vCPU_hours": 1.7, "longest_run": "Our DFT code, revPBE+D3 single point (24 atoms, 108 k-points, spin-polarised, light settings): 1.9 min on 16 vCPUs (Intel Xeon)"}, {"method": "rVV10", "program": "VASP 6.6.1", "values": {"volume": 21.12, "a": 7.973}, "minus_measured": {"volume": -0.62, "a": -0.077}, "volume_above_measured_percent": -2.8, "magnetic_order": "ferromagnetic"}, {"method": "vdW-DF-cx", "program": "VASP 6.6.1", "values": {"volume": 20.55, "a": 7.9}, "minus_measured": {"volume": -1.19, "a": -0.15}, "volume_above_measured_percent": -5.5, "magnetic_order": "ferromagnetic"}, {"method": "vdW-DF2", "program": "VASP 6.6.1", "values": {"volume": 22.34, "a": 8.124}, "minus_measured": {"volume": 0.6, "a": 0.074}, "volume_above_measured_percent": 2.8, "magnetic_order": "ferromagnetic"}, {"method": "vdW-DF3-opt2", "program": "VASP 6.6.1", "values": {"volume": 20.68, "a": 7.917}, "minus_measured": {"volume": -1.06, "a": -0.133}, "volume_above_measured_percent": -4.9, "magnetic_order": "ferromagnetic"}], "meta-GGAs": [{"method": "LAK", "program": "VASP 6.6.1", "values": {"volume": 21.93, "a": 8.074}, "minus_measured": {"volume": 0.19, "a": 0.024}, "volume_above_measured_percent": 0.9, "magnetic_order": "antiferromagnetic, undecided"}, {"method": "MS2", "program": "VASP 6.6.1", "notes": ["In our tests on magnetic metals, MS2's runs in VASP on one structure settled in states up to 0.17 eV per atom apart."], "values": {"volume": 20.84, "a": 7.937}, "minus_measured": {"volume": -0.9, "a": -0.113}, "volume_above_measured_percent": -4.1, "magnetic_order": "ferromagnetic, undecided"}, {"method": "revTPSS", "program": "VASP 6.6.1", "values": {"volume": 20.47, "a": 7.891}, "minus_measured": {"volume": -1.27, "a": -0.159}, "volume_above_measured_percent": -5.8, "magnetic_order": "ferromagnetic"}, {"method": "r²SCAN", "program": "our DFT code", "values": {"volume": 21.26, "a": 7.99}, "minus_measured": {"volume": -0.48, "a": -0.06}, "volume_above_measured_percent": -2.2, "magnetic_order": "ferromagnetic, undecided", "vCPU_hours": 13, "longest_run": "Our DFT code, r²SCAN relaxation (24 atoms, 80 k-points, spin-polarised, 5 steps): 11 min on 16 vCPUs (AMD EPYC)"}, {"method": "r²SCAN", "program": "VASP 6.6.1", "values": {"volume": 21.01, "a": 7.959}, "minus_measured": {"volume": -0.73, "a": -0.091}, "volume_above_measured_percent": -3.3, "magnetic_order": "ferromagnetic"}, {"method": "r²SCAN+D3", "program": "our DFT code", "values": {"volume": 20.8, "a": 7.932}, "minus_measured": {"volume": -0.94, "a": -0.118}, "volume_above_measured_percent": -4.3, "magnetic_order": "ferromagnetic, undecided", "vCPU_hours": 9.4, "longest_run": "Our DFT code, r²SCAN+D3 single point (24 atoms, 108 k-points, spin-polarised, light settings): 8.6 min on 16 vCPUs (Intel Xeon)"}, {"method": "r²SCAN+D4", "program": "our DFT code", "values": {"volume": 20.99, "a": 7.957}, "minus_measured": {"volume": -0.75, "a": -0.093}, "volume_above_measured_percent": -3.4, "magnetic_order": "ferromagnetic, undecided", "vCPU_hours": 12, "longest_run": "Our DFT code, r²SCAN+D4 single point (24 atoms, 108 k-points, spin-polarised, light settings): 12 min on 16 vCPUs (Intel Xeon)"}, {"method": "r²SCAN+rVV10", "program": "our DFT code", "values": {"volume": 21.02, "a": 7.96}, "minus_measured": {"volume": -0.72, "a": -0.09}, "volume_above_measured_percent": -3.3, "magnetic_order": "ferromagnetic, undecided", "vCPU_hours": 14, "longest_run": "Our DFT code, r²SCAN+rVV10 relaxation (24 atoms, 200 k-points, spin-polarised, 4 steps): 9.7 min on 16 vCPUs (Intel Xeon)"}, {"method": "SCAN", "program": "VASP 6.6.1", "values": {"volume": 20.84, "a": 7.937}, "minus_measured": {"volume": -0.9, "a": -0.113}, "volume_above_measured_percent": -4.1, "magnetic_order": "ferromagnetic"}], "hybrid functionals": [{"method": "B3LYP", "program": "our DFT code", "values": {"volume": 22.71, "a": 8.169}, "minus_measured": {"volume": 0.97, "a": 0.119}, "volume_above_measured_percent": 4.5, "magnetic_order": "ferromagnetic, undecided", "vCPU_hours": 92, "longest_run": "Our DFT code, B3LYP single point (24 atoms, 32 k-points, spin-polarised): 44 min on 32 vCPUs (Intel Xeon)"}, {"method": "HSE06", "program": "our DFT code", "values": {"volume": 21.94, "a": 8.075}, "minus_measured": {"volume": 0.2, "a": 0.025}, "volume_above_measured_percent": 0.9, "magnetic_order": "ferromagnetic, undecided", "vCPU_hours": 72, "longest_run": "Our DFT code, HSE06 relaxation (24 atoms, 32 k-points, spin-polarised, 4 steps): 39 min on 32 vCPUs (AMD EPYC)"}, {"method": "HSE06+D3", "program": "our DFT code", "values": {"volume": 20.78, "a": 7.93}, "minus_measured": {"volume": -0.96, "a": -0.12}, "volume_above_measured_percent": -4.4, "magnetic_order": "antiferromagnetic, undecided", "vCPU_hours": 87, "longest_run": "Our DFT code, HSE06+D3 single point (24 atoms, 32 k-points, spin-polarised): 53 min on 32 vCPUs (AMD EPYC)"}, {"method": "HSEsol", "program": "our DFT code", "values": {"volume": 21.47, "a": 8.017}, "minus_measured": {"volume": -0.27, "a": -0.033}, "volume_above_measured_percent": -1.2, "magnetic_order": "ferromagnetic, undecided", "vCPU_hours": 76, "longest_run": "Our DFT code, HSEsol relaxation (24 atoms, 32 k-points, spin-polarised, 4 steps): 53 min on 32 vCPUs (Intel Xeon)"}, {"method": "PBE0", "program": "our DFT code", "values": {"volume": 21.89, "a": 8.07}, "minus_measured": {"volume": 0.15, "a": 0.02}, "volume_above_measured_percent": 0.7, "magnetic_order": "ferromagnetic, undecided", "vCPU_hours": 75, "longest_run": "Our DFT code, PBE0 single point (24 atoms, 32 k-points, spin-polarised): 41 min on 32 vCPUs (AMD EPYC)"}, {"method": "r²SCAN0", "program": "our DFT code", "values": {"volume": 21.96, "a": 8.077}, "minus_measured": {"volume": 0.22, "a": 0.027}, "volume_above_measured_percent": 1.0, "magnetic_order": "antiferromagnetic, undecided", "vCPU_hours": 73, "longest_run": "Our DFT code, r²SCAN0 relaxation (24 atoms, 32 k-points, spin-polarised, 4 steps): 29 min on 32 vCPUs (AMD EPYC)"}, {"method": "r²SCANh", "program": "our DFT code", "values": {"volume": 21.78, "a": 8.056}, "minus_measured": {"volume": 0.04, "a": 0.006}, "volume_above_measured_percent": 0.2, "magnetic_order": "ferromagnetic, undecided", "vCPU_hours": 99, "longest_run": "Our DFT code, r²SCANh relaxation (24 atoms, 32 k-points, spin-polarised, 6 steps): 52 min on 32 vCPUs (Intel Xeon)"}]}, "without_a_value": [{"methods": ["OFR2 in VASP"], "why": "It gave no result. The electrons did not reach self-consistency."}, {"methods": ["AFQMC on the volume, on r²SCAN in our DFT code"], "why": "Our set-up doesn't run it: As it's set up here, AFQMC walks closed shells at one k-point, so it takes only an insulator without moments, and this crystal isn't one."}]}